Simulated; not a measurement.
{"formula": "SnGeS3", "space_group": "P2_1/c", "property": "cell", "units": {"volume": "Å³ per atom", "a": "Å", "b": "Å", "c": "Å", "β": "degrees"}, "notes": ["The measured volume is a single paper's, mostly at room temperature, and other papers' can differ from it by 1 or 2%.", "A calculated cell leaves out zero-point and thermal expansion, unless its method names them.", "The starting structure is a measured one from the Crystallography Open Database, with 20 atoms in the primitive cell.", "The measured cell has been carried to the calculated one's setting, which needn't be its paper's.", "A method without structure_from relaxed the crystal itself. Its time sums all of its runs on this crystal, with any search of magnetic orders. A method with structure_from starts from that ground state, whose runs its time leaves out, and so does one with relaxed_again_from, which then relaxes the crystal by its own method. Runs on elements and free atoms, which many crystals share, are mostly left out too. Machines differ, so like runs' times can differ severalfold. K-points are counted before symmetry."], "caution": "Some of these results are doubtful; see the notes after them.", "measured": [{"quantity": "volume", "value": 24.47, "conditions": "at an unlisted temperature", "source": "Sejkora et al., European Journal of Mineralogy, 2001; COD 9005509"}, {"quantity": "a", "value": 7.27, "conditions": "at an unlisted temperature", "source": "Sejkora et al., European Journal of Mineralogy, 2001; COD 9005509"}, {"quantity": "b", "value": 10.197, "conditions": "at an unlisted temperature", "source": "Sejkora et al., European Journal of Mineralogy, 2001; COD 9005509"}, {"quantity": "c", "value": 6.846, "conditions": "at an unlisted temperature", "source": "Sejkora et al., European Journal of Mineralogy, 2001; COD 9005509"}, {"quantity": "β", "value": 105.34, "conditions": "at an unlisted temperature", "source": "Sejkora et al., European Journal of Mineralogy, 2001; COD 9005509"}], "calculated": {"the local density approximation": [{"method": "LDA", "program": "our DFT code", "values": {"volume": 22.6, "a": 7.022, "b": 9.827, "c": 6.786, "β": 105.1}, "minus_measured": {"volume": -1.87, "a": -0.248, "b": -0.37, "c": -0.06, "β": -0.24}, "volume_above_measured_percent": -7.6, "vCPU_hours": 0.31, "longest_run": "Our DFT code, LDA relaxation (20 atoms, 20 k-points, 11 steps): 46 s on 4 vCPUs (Intel Xeon)"}], "GGAs": [{"method": "AM05", "program": "VASP 6.6.1", "values": {"volume": 27.48, "a": 7.962, "b": 10.47, "c": 6.822, "β": 104.9}, "minus_measured": {"volume": 3.01, "a": 0.692, "b": 0.273, "c": -0.024, "β": -0.44}, "volume_above_measured_percent": 12.3}, {"method": "BLYP", "program": "our DFT code", "caution": "Some of these results are doubtful; see the notes after them.", "values": {"volume": 52.03}, "minus_measured": {"volume": 27.56}, "volume_above_measured_percent": 112.6, "vCPU_hours": 0.66, "longest_run": "Our DFT code, BLYP relaxation (20 atoms, 20 k-points, 30 steps): 56 s on 16 vCPUs (AMD EPYC)"}, {"method": "PBE", "program": "VASP 6.6.1", "values": {"volume": 28.3, "a": 7.915, "b": 10.711, "c": 6.922, "β": 105.34}, "minus_measured": {"volume": 3.83, "a": 0.645, "b": 0.514, "c": 0.076, "β": 0.0}, "volume_above_measured_percent": 15.6}, {"method": "PBE", "program": "our DFT code", "values": {"volume": 28.33, "a": 7.928, "b": 10.701, "c": 6.923, "β": 105.24}, "minus_measured": {"volume": 3.86, "a": 0.658, "b": 0.504, "c": 0.077, "β": -0.1}, "volume_above_measured_percent": 15.8, "vCPU_hours": 0.25, "longest_run": "Our DFT code, PBE single point (20 atoms, 20 k-points, spin-polarised): 25 s on 4 vCPUs (Intel Xeon)"}, {"method": "PBEsol", "program": "our DFT code", "values": {"volume": 23.85, "a": 7.216, "b": 10.03, "c": 6.828, "β": 105.13}, "minus_measured": {"volume": -0.62, "a": -0.054, "b": -0.167, "c": -0.018, "β": -0.21}, "volume_above_measured_percent": -2.5, "vCPU_hours": 0.26, "longest_run": "Our DFT code, PBEsol single point (20 atoms, 20 k-points, spin-polarised): 20 s on 4 vCPUs (AMD EPYC)"}, {"method": "PBEsol", "program": "VASP 6.6.1", "values": {"volume": 23.89, "a": 7.222, "b": 10.04, "c": 6.826, "β": 105.14}, "minus_measured": {"volume": -0.58, "a": -0.048, "b": -0.157, "c": -0.02, "β": -0.2}, "volume_above_measured_percent": -2.4}, {"method": "revPBE", "program": "our DFT code", "caution": "Some of these results are doubtful; see the notes after them.", "values": {"volume": 37.35}, "minus_measured": {"volume": 12.88}, "volume_above_measured_percent": 52.6, "vCPU_hours": 0.36, "longest_run": "Our DFT code, revPBE relaxation (20 atoms, 12 k-points, 12 steps): 39 s on 4 vCPUs (AMD EPYC)"}, {"method": "RPBE", "program": "our DFT code", "caution": "Some of these results are doubtful; see the notes after them.", "values": {"volume": 35.26, "a": 9.148, "b": 11.279, "c": 7.02, "β": 103.19}, "minus_measured": {"volume": 10.79, "a": 1.878, "b": 1.082, "c": 0.174, "β": -2.15}, "volume_above_measured_percent": 44.1, "vCPU_hours": 0.39, "longest_run": "Our DFT code, RPBE relaxation (20 atoms, 12 k-points, 13 steps): 31 s on 4 vCPUs (AMD EPYC)"}], "GGAs with dispersion forces": [{"method": "BEEF-vdW", "program": "VASP 6.6.1", "values": {"volume": 28.44, "a": 7.743, "b": 10.966, "c": 6.957, "β": 105.64}, "minus_measured": {"volume": 3.97, "a": 0.473, "b": 0.769, "c": 0.111, "β": 0.3}, "volume_above_measured_percent": 16.2}, {"method": "optB86b-vdW", "program": "VASP 6.6.1", "values": {"volume": 24.3, "a": 7.238, "b": 10.091, "c": 6.892, "β": 105.11}, "minus_measured": {"volume": -0.17, "a": -0.032, "b": -0.106, "c": 0.046, "β": -0.23}, "volume_above_measured_percent": -0.7}, {"method": "optB88-vdW", "program": "VASP 6.6.1", "values": {"volume": 24.99, "a": 7.319, "b": 10.204, "c": 6.934, "β": 105.17}, "minus_measured": {"volume": 0.52, "a": 0.049, "b": 0.007, "c": 0.088, "β": -0.17}, "volume_above_measured_percent": 2.1}, {"method": "PBE+D3", "program": "our DFT code", "values": {"volume": 23.87, "a": 7.184, "b": 10.019, "c": 6.871, "β": 105.17}, "minus_measured": {"volume": -0.6, "a": -0.086, "b": -0.178, "c": 0.025, "β": -0.17}, "volume_above_measured_percent": -2.5, "vCPU_hours": 0.23, "longest_run": "Our DFT code, PBE+D3 single point (20 atoms, 20 k-points, spin-polarised): 17 s on 4 vCPUs (AMD EPYC)"}, {"method": "rev-vdW-DF2", "program": "VASP 6.6.1", "values": {"volume": 24.49, "a": 7.26, "b": 10.125, "c": 6.9, "β": 105.1}, "minus_measured": {"volume": 0.02, "a": -0.01, "b": -0.072, "c": 0.054, "β": -0.24}, "volume_above_measured_percent": 0.1}, {"method": "revPBE+D3", "program": "our DFT code", "values": {"volume": 23.04, "a": 7.066, "b": 9.841, "c": 6.866, "β": 105.15}, "minus_measured": {"volume": -1.43, "a": -0.204, "b": -0.356, "c": 0.02, "β": -0.19}, "volume_above_measured_percent": -5.8, "vCPU_hours": 0.36, "longest_run": "Our DFT code, revPBE+D3 relaxation (20 atoms, 20 k-points, 14 steps): 30 s on 16 vCPUs (AMD EPYC)"}, {"method": "rVV10", "program": "VASP 6.6.1", "values": {"volume": 25.15, "a": 7.294, "b": 10.244, "c": 6.978, "β": 105.27}, "minus_measured": {"volume": 0.68, "a": 0.024, "b": 0.047, "c": 0.132, "β": -0.07}, "volume_above_measured_percent": 2.8}, {"method": "vdW-DF-cx", "program": "VASP 6.6.1", "values": {"volume": 23.71, "a": 7.164, "b": 9.99, "c": 6.862, "β": 105.09}, "minus_measured": {"volume": -0.76, "a": -0.106, "b": -0.207, "c": 0.016, "β": -0.25}, "volume_above_measured_percent": -3.1}, {"method": "vdW-DF2", "program": "VASP 6.6.1", "values": {"volume": 28.46, "a": 7.595, "b": 10.942, "c": 7.126, "β": 106.05}, "minus_measured": {"volume": 3.99, "a": 0.325, "b": 0.745, "c": 0.28, "β": 0.71}, "volume_above_measured_percent": 16.3}, {"method": "vdW-DF3-opt2", "program": "VASP 6.6.1", "values": {"volume": 24.15, "a": 7.208, "b": 10.07, "c": 6.89, "β": 105.08}, "minus_measured": {"volume": -0.32, "a": -0.062, "b": -0.127, "c": 0.044, "β": -0.26}, "volume_above_measured_percent": -1.3}], "meta-GGAs": [{"method": "LAK", "program": "VASP 6.6.1", "values": {"volume": 27.56, "a": 7.478, "b": 11.129, "c": 6.937, "β": 107.3}, "minus_measured": {"volume": 3.09, "a": 0.208, "b": 0.932, "c": 0.091, "β": 1.96}, "volume_above_measured_percent": 12.6}, {"method": "MS2", "program": "VASP 6.6.1", "values": {"volume": 25.85, "a": 7.523, "b": 10.441, "c": 6.827, "β": 105.38}, "minus_measured": {"volume": 1.38, "a": 0.253, "b": 0.244, "c": -0.019, "β": 0.04}, "volume_above_measured_percent": 5.7}, {"method": "OFR2", "program": "VASP 6.6.1", "values": {"volume": 24.64, "a": 7.343, "b": 10.191, "c": 6.821, "β": 105.14}, "minus_measured": {"volume": 0.17, "a": 0.073, "b": -0.006, "c": -0.025, "β": -0.2}, "volume_above_measured_percent": 0.7}, {"method": "r²SCAN", "program": "our DFT code", "values": {"volume": 26.71, "a": 7.556, "b": 10.739, "c": 6.848, "β": 106.01}, "minus_measured": {"volume": 2.24, "a": 0.286, "b": 0.542, "c": 0.002, "β": 0.67}, "volume_above_measured_percent": 9.1, "vCPU_hours": 0.31, "longest_run": "Our DFT code, r²SCAN single point (20 atoms, 20 k-points, spin-polarised): 16 s on 4 vCPUs (AMD EPYC)"}, {"method": "r²SCAN", "program": "VASP 6.6.1", "values": {"volume": 26.63, "a": 7.536, "b": 10.723, "c": 6.853, "β": 105.94}, "minus_measured": {"volume": 2.16, "a": 0.266, "b": 0.526, "c": 0.007, "β": 0.6}, "volume_above_measured_percent": 8.8}, {"method": "r²SCAN", "program": "ABINIT 10.8.3", "values": {"volume": 26.72, "a": 7.561, "b": 10.712, "c": 6.862, "β": 105.96}, "minus_measured": {"volume": 2.25, "a": 0.291, "b": 0.515, "c": 0.016, "β": 0.62}, "volume_above_measured_percent": 9.2}, {"method": "r²SCAN+D3", "program": "our DFT code", "values": {"volume": 24.73, "a": 7.334, "b": 10.232, "c": 6.837, "β": 105.45}, "minus_measured": {"volume": 0.26, "a": 0.064, "b": 0.035, "c": -0.009, "β": 0.11}, "volume_above_measured_percent": 1.0, "vCPU_hours": 0.34, "longest_run": "Our DFT code, r²SCAN+D3 single point (20 atoms, 20 k-points, spin-polarised): 36 s on 4 vCPUs (Intel Xeon)"}, {"method": "r²SCAN+D4", "program": "our DFT code", "values": {"volume": 25.45, "a": 7.329, "b": 10.592, "c": 6.826, "β": 106.09}, "minus_measured": {"volume": 0.98, "a": 0.059, "b": 0.395, "c": -0.02, "β": 0.75}, "volume_above_measured_percent": 4.0, "vCPU_hours": 0.35, "longest_run": "Our DFT code, r²SCAN+D4 single point (20 atoms, 20 k-points, spin-polarised): 37 s on 4 vCPUs (Intel Xeon)"}, {"method": "r²SCAN+rVV10", "program": "our DFT code", "values": {"volume": 24.5, "a": 7.312, "b": 10.14, "c": 6.849, "β": 105.2}, "minus_measured": {"volume": 0.03, "a": 0.042, "b": -0.057, "c": 0.003, "β": -0.14}, "volume_above_measured_percent": 0.1, "vCPU_hours": 0.52, "longest_run": "Our DFT code, r²SCAN+rVV10 relaxation (20 atoms, 20 k-points, 12 steps): 22 s on 16 vCPUs (AMD EPYC)"}, {"method": "SCAN", "program": "VASP 6.6.1", "values": {"volume": 26.11, "a": 7.431, "b": 10.696, "c": 6.845, "β": 106.29}, "minus_measured": {"volume": 1.64, "a": 0.161, "b": 0.499, "c": -0.001, "β": 0.95}, "volume_above_measured_percent": 6.7}], "hybrid functionals": [{"method": "B3LYP", "program": "our DFT code", "caution": "Some of these results are doubtful; see the notes after them.", "values": {"volume": 44.52}, "minus_measured": {"volume": 20.05}, "volume_above_measured_percent": 81.9, "vCPU_hours": 1.9, "longest_run": "Our DFT code, B3LYP relaxation (20 atoms, 12 k-points, 22 steps): 4.0 min on 16 vCPUs (AMD EPYC)"}, {"method": "HSE06", "program": "our DFT code", "values": {"volume": 28.27, "a": 7.928, "b": 10.806, "c": 6.852, "β": 105.58}, "minus_measured": {"volume": 3.8, "a": 0.658, "b": 0.609, "c": 0.006, "β": 0.24}, "volume_above_measured_percent": 15.5, "vCPU_hours": 1.0, "longest_run": "Our DFT code, HSE06 relaxation (20 atoms, 12 k-points, 10 steps): 97 s on 16 vCPUs (AMD EPYC)"}, {"method": "HSE06", "program": "VASP 6.6.1", "values": {"volume": 27.81, "a": 7.855, "b": 10.74, "c": 6.847, "β": 105.64}, "minus_measured": {"volume": 3.34, "a": 0.585, "b": 0.543, "c": 0.001, "β": 0.3}, "volume_above_measured_percent": 13.7}, {"method": "HSE06+D3", "program": "our DFT code", "values": {"volume": 23.24, "a": 7.125, "b": 9.931, "c": 6.81, "β": 105.33}, "minus_measured": {"volume": -1.23, "a": -0.145, "b": -0.266, "c": -0.036, "β": -0.01}, "volume_above_measured_percent": -5.0, "vCPU_hours": 0.95, "longest_run": "Our DFT code, HSE06+D3 relaxation (20 atoms, 12 k-points, 10 steps): 83 s on 16 vCPUs (AMD EPYC)"}, {"method": "HSEsol", "program": "our DFT code", "values": {"volume": 25.05, "a": 7.428, "b": 10.34, "c": 6.777, "β": 105.76}, "minus_measured": {"volume": 0.58, "a": 0.158, "b": 0.143, "c": -0.069, "β": 0.42}, "volume_above_measured_percent": 2.4, "vCPU_hours": 3.6, "longest_run": "Our DFT code, HSEsol relaxation (20 atoms, 12 k-points, 9 steps): 8.8 min on 16 vCPUs (AMD EPYC)"}, {"method": "PBE0", "program": "our DFT code", "values": {"volume": 28.23, "a": 7.904, "b": 10.835, "c": 6.847, "β": 105.68}, "minus_measured": {"volume": 3.76, "a": 0.634, "b": 0.638, "c": 0.001, "β": 0.34}, "volume_above_measured_percent": 15.4, "vCPU_hours": 1.1, "longest_run": "Our DFT code, PBE0 relaxation (20 atoms, 12 k-points, 10 steps): 1.9 min on 16 vCPUs (AMD EPYC)"}, {"method": "r²SCAN0", "program": "our DFT code", "values": {"volume": 27.05, "a": 7.576, "b": 10.936, "c": 6.81, "β": 106.44}, "minus_measured": {"volume": 2.58, "a": 0.306, "b": 0.739, "c": -0.036, "β": 1.1}, "volume_above_measured_percent": 10.6, "vCPU_hours": 0.96, "longest_run": "Our DFT code, r²SCAN0 relaxation (20 atoms, 12 k-points, 10 steps): 86 s on 16 vCPUs (AMD EPYC)"}, {"method": "r²SCANh", "program": "our DFT code", "values": {"volume": 26.82, "a": 7.547, "b": 10.834, "c": 6.832, "β": 106.21}, "minus_measured": {"volume": 2.35, "a": 0.277, "b": 0.637, "c": -0.014, "β": 0.87}, "volume_above_measured_percent": 9.6, "vCPU_hours": 0.83, "longest_run": "Our DFT code, r²SCANh relaxation (20 atoms, 12 k-points, 7 steps): 63 s on 16 vCPUs (AMD EPYC)"}]}, "without_a_value": [{"methods": ["revTPSS in VASP"], "why": "Our set-up doesn't run it."}, {"methods": ["r²SCAN-L in VASP"], "why": "Our set-up doesn't run it."}], "notes_on_the_results": {"notes_on_several_methods": [{"methods": ["BLYP", "revPBE", "RPBE", "B3LYP"], "note": "Its relaxation moved far from the starting structure, so its bonding may differ from the real crystal's."}, {"methods": ["BLYP", "revPBE", "RPBE", "B3LYP"], "note": "Its layers, chains or molecules are all but unbound in this functional, so its volume probably depends on where the relaxation stopped."}]}}